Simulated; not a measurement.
{"formula": "ZrSiS", "space_group": "P4/nmm", "property": "stiffness", "units": {"bulk modulus": "GPa"}, "notes": ["Crystals usually soften as they warm, so a modulus that is measured at room temperature tends to lie below the true one at 0 K.", "The starting structure is a measured one from the Crystallography Open Database, with 6 atoms in the primitive cell.", "A method without structure_from relaxed the crystal itself. Its time sums all of its runs on this crystal, with any search of magnetic orders. A method with structure_from starts from that ground state, whose runs its time leaves out, and so does one with relaxed_again_from, which then relaxes the crystal by its own method. Runs on elements and free atoms, which many crystals share, are mostly left out too. Machines differ, so like runs' times can differ severalfold. K-points are counted before symmetry."], "measured": [{"quantity": "bulk modulus", "value": 141, "conditions": "fitted up to 30 GPa, across changes of structure, by x-ray diffraction under pressure", "source": "Singha et al., arXiv:1712.08568, 2017"}, {"quantity": "slope of the bulk modulus with pressure", "value": 5.1, "conditions": "fitted up to 30 GPa, across changes of structure, by x-ray diffraction under pressure", "source": "Singha et al., arXiv:1712.08568, 2017"}], "calculated": {"learned potentials": [{"method": "PET-MAD, Reuss's bound at 300 K, on a structure that the potential relaxed and DFT didn't", "program": "the learned potential PET-MAD", "relaxed_again_from": "r²SCAN", "calculation": "quasi-harmonic phonons in a learned potential", "values": {"bulk modulus": 117}, "details": {"bulk modulus": "and 121.3 at 0 K without vibrations"}, "minus_measured": {"bulk modulus": -24}, "vCPU_hours": 0.17, "longest_run": "The learned potential PET-MAD, relaxation, and quasi-harmonic phonons in supercells (6-atom unit cell): 2.2 min on 4 vCPUs (AMD EPYC)"}, {"method": "PET-OMAD, Reuss's bound at 300 K, on a structure that the potential relaxed and DFT didn't", "program": "the learned potential PET-OMAD", "relaxed_again_from": "r²SCAN", "calculation": "quasi-harmonic phonons in a learned potential", "values": {"bulk modulus": 127}, "details": {"bulk modulus": "and 128.7 at 0 K without vibrations"}, "minus_measured": {"bulk modulus": -14}, "vCPU_hours": 0.11, "longest_run": "The learned potential PET-OMAD, relaxation, and quasi-harmonic phonons in supercells (6-atom unit cell): 88 s on 4 vCPUs (AMD EPYC)"}, {"method": "PET-OMat, Reuss's bound at 300 K, on a structure that the potential relaxed and DFT didn't", "program": "the learned potential PET-OMat", "relaxed_again_from": "r²SCAN", "calculation": "quasi-harmonic phonons in a learned potential", "values": {"bulk modulus": 121}, "details": {"bulk modulus": "and 127.6 at 0 K without vibrations"}, "minus_measured": {"bulk modulus": -20}, "vCPU_hours": 0.11, "longest_run": "The learned potential PET-OMat, relaxation, and quasi-harmonic phonons in supercells (6-atom unit cell): 89 s on 4 vCPUs (AMD EPYC)"}], "the local density approximation": [{"method": "LDA", "program": "our DFT code", "structure_from": "LDA", "calculation": "small strains", "values": {"bulk modulus": 148}, "minus_measured": {"bulk modulus": 7}, "vCPU_hours": 0.39, "longest_run": "Our DFT code, LDA relaxation in a fixed cell for the elastic constants (6 atoms, 3,249 k-points, 5 steps): 33 s on 16 vCPUs (AMD EPYC)"}], "GGAs": [{"method": "BLYP", "program": "our DFT code", "structure_from": "BLYP", "calculation": "small strains", "values": {"bulk modulus": 105}, "minus_measured": {"bulk modulus": -36}, "vCPU_hours": 0.64, "longest_run": "Our DFT code, BLYP relaxation in a fixed cell for the elastic constants (6 atoms, 2,888 k-points, 6 steps): 57 s on 16 vCPUs (Intel Xeon)"}, {"method": "PBE", "program": "our DFT code", "structure_from": "PBE", "calculation": "small strains", "values": {"bulk modulus": 126}, "minus_measured": {"bulk modulus": -15}, "vCPU_hours": 0.56, "longest_run": "Our DFT code, PBE relaxation in a fixed cell for the elastic constants (6 atoms, 3,249 k-points, 5 steps): 63 s on 16 vCPUs (Intel Xeon)"}, {"method": "PBEsol", "program": "our DFT code", "structure_from": "PBEsol", "calculation": "small strains", "values": {"bulk modulus": 141}, "minus_measured": {"bulk modulus": 0}, "vCPU_hours": 0.5, "longest_run": "Our DFT code, PBEsol relaxation in a fixed cell for the elastic constants (6 atoms, 3,249 k-points, 5 steps): 41 s on 16 vCPUs (AMD EPYC)"}, {"method": "PBEsol, Reuss's bound at 300 K, on the crystal relaxed again in that", "program": "Our DFT code; the learned potential PET-OMAD; the learned potential PET-MAD; the learned potential PET-OMat", "relaxed_again_from": "r²SCAN", "calculation": "quasi-harmonic phonons", "notes": ["Learned potentials only chose its wavevectors and screened its stability."], "values": {"bulk modulus": 135}, "details": {"bulk modulus": "and 140.7 at 0 K without vibrations"}, "minus_measured": {"bulk modulus": -6}, "vCPU_hours": 0.92, "longest_run": "Our DFT code, PBEsol single point (12 atoms, 168 k-points): 41 s on 4 vCPUs (Intel Xeon)"}, {"method": "revPBE", "program": "our DFT code", "structure_from": "revPBE", "calculation": "small strains", "values": {"bulk modulus": 120}, "minus_measured": {"bulk modulus": -21}, "vCPU_hours": 0.43, "longest_run": "Our DFT code, revPBE relaxation in a fixed cell for the elastic constants (6 atoms, 3,249 k-points, 5 steps): 28 s on 16 vCPUs (AMD EPYC)"}, {"method": "RPBE", "program": "our DFT code", "structure_from": "RPBE", "calculation": "small strains", "values": {"bulk modulus": 116}, "minus_measured": {"bulk modulus": -25}, "vCPU_hours": 0.63, "longest_run": "Our DFT code, RPBE relaxation in a fixed cell for the elastic constants (6 atoms, 3,249 k-points, 5 steps): 70 s on 16 vCPUs (Intel Xeon)"}], "GGAs with dispersion forces": [{"method": "BEEF-vdW", "program": "VASP 6.6.1", "structure_from": "BEEF-vdW", "calculation": "small strains", "values": {"bulk modulus": 122}, "minus_measured": {"bulk modulus": -19}}, {"method": "optB86b-vdW", "program": "VASP 6.6.1", "structure_from": "optB86b-vdW", "calculation": "small strains", "values": {"bulk modulus": 135}, "minus_measured": {"bulk modulus": -6}}, {"method": "optB88-vdW", "program": "VASP 6.6.1", "structure_from": "optB88-vdW", "calculation": "small strains", "values": {"bulk modulus": 128}, "minus_measured": {"bulk modulus": -13}}, {"method": "PBE+D3", "program": "our DFT code", "structure_from": "PBE+D3", "calculation": "small strains", "values": {"bulk modulus": 140}, "minus_measured": {"bulk modulus": -1}, "vCPU_hours": 0.36, "longest_run": "Our DFT code, PBE+D3 relaxation in a fixed cell for the elastic constants (6 atoms, 3,249 k-points, 5 steps): 31 s on 16 vCPUs (AMD EPYC)"}, {"method": "rev-vdW-DF2", "program": "VASP 6.6.1", "structure_from": "rev-vdW-DF2", "calculation": "small strains", "values": {"bulk modulus": 134}, "minus_measured": {"bulk modulus": -7}}, {"method": "revPBE+D3", "program": "our DFT code", "structure_from": "revPBE+D3", "calculation": "small strains", "values": {"bulk modulus": 145}, "minus_measured": {"bulk modulus": 4}, "vCPU_hours": 0.47, "longest_run": "Our DFT code, revPBE+D3 relaxation in a fixed cell for the elastic constants (6 atoms, 3,249 k-points, 4 steps): 34 s on 16 vCPUs (Intel Xeon)"}, {"method": "rVV10", "program": "VASP 6.6.1", "structure_from": "rVV10", "calculation": "small strains", "values": {"bulk modulus": 122}, "minus_measured": {"bulk modulus": -19}}, {"method": "vdW-DF-cx", "program": "VASP 6.6.1", "structure_from": "vdW-DF-cx", "calculation": "small strains", "values": {"bulk modulus": 140}, "minus_measured": {"bulk modulus": -1}}, {"method": "vdW-DF2", "program": "VASP 6.6.1", "structure_from": "vdW-DF2", "calculation": "small strains", "values": {"bulk modulus": 103}, "minus_measured": {"bulk modulus": -38}}, {"method": "vdW-DF3-opt2", "program": "VASP 6.6.1", "structure_from": "vdW-DF3-opt2", "calculation": "small strains", "values": {"bulk modulus": 136}, "minus_measured": {"bulk modulus": -5}}], "meta-GGAs": [{"method": "LAK", "program": "VASP 6.6.1", "structure_from": "LAK", "calculation": "small strains", "values": {"bulk modulus": 123}, "minus_measured": {"bulk modulus": -18}}, {"method": "MS2", "program": "VASP 6.6.1", "structure_from": "MS2", "calculation": "small strains", "values": {"bulk modulus": 138}, "minus_measured": {"bulk modulus": -3}}, {"method": "OFR2", "program": "VASP 6.6.1", "structure_from": "OFR2", "calculation": "small strains", "values": {"bulk modulus": 138}, "minus_measured": {"bulk modulus": -3}}, {"method": "revTPSS", "program": "VASP 6.6.1", "structure_from": "revTPSS", "calculation": "small strains", "values": {"bulk modulus": 137}, "minus_measured": {"bulk modulus": -4}}, {"method": "r²SCAN", "program": "our DFT code", "structure_from": "r²SCAN", "calculation": "small strains", "values": {"bulk modulus": 133}, "minus_measured": {"bulk modulus": -8}, "vCPU_hours": 0.95, "longest_run": "Our DFT code, r²SCAN relaxation in a fixed cell for the elastic constants (6 atoms, 3,249 k-points, 6 steps): 71 s on 16 vCPUs (AMD EPYC)"}, {"method": "r²SCAN", "program": "VASP 6.6.1", "structure_from": "r²SCAN", "calculation": "small strains", "values": {"bulk modulus": 134}, "minus_measured": {"bulk modulus": -7}}, {"method": "r²SCAN+D3", "program": "our DFT code", "structure_from": "r²SCAN+D3", "calculation": "small strains", "values": {"bulk modulus": 139}, "minus_measured": {"bulk modulus": -2}, "vCPU_hours": 1.0, "longest_run": "Our DFT code, r²SCAN+D3 relaxation in a fixed cell for the elastic constants (6 atoms, 3,249 k-points, 5 steps): 92 s on 16 vCPUs (Intel Xeon)"}, {"method": "r²SCAN+D4", "program": "our DFT code", "structure_from": "r²SCAN+D4", "calculation": "small strains", "values": {"bulk modulus": 137}, "minus_measured": {"bulk modulus": -4}, "vCPU_hours": 1.5, "longest_run": "Our DFT code, r²SCAN+D4 relaxation in a fixed cell for the elastic constants (6 atoms, 3,249 k-points, 5 steps): 2.5 min on 16 vCPUs (Intel Xeon)"}, {"method": "r²SCAN+rVV10", "program": "our DFT code", "structure_from": "r²SCAN+rVV10", "calculation": "small strains", "values": {"bulk modulus": 138}, "minus_measured": {"bulk modulus": -3}, "vCPU_hours": 0.88, "longest_run": "Our DFT code, r²SCAN+rVV10 relaxation in a fixed cell for the elastic constants (6 atoms, 3,249 k-points, 5 steps): 68 s on 16 vCPUs (Intel Xeon)"}, {"method": "r²SCAN, Reuss's bound at 300 K", "program": "Our DFT code; the learned potential PET-OMAD; the learned potential PET-MAD; the learned potential PET-OMat", "structure_from": "r²SCAN", "calculation": "quasi-harmonic phonons", "notes": ["Learned potentials only chose its wavevectors and screened its stability."], "values": {"bulk modulus": 126}, "details": {"bulk modulus": "and 132.2 at 0 K without vibrations"}, "minus_measured": {"bulk modulus": -15}, "vCPU_hours": 1.1, "longest_run": "Our DFT code, r²SCAN single point (12 atoms, 120 k-points): 52 s on 4 vCPUs (Intel Xeon)"}, {"method": "SCAN", "program": "VASP 6.6.1", "structure_from": "SCAN", "calculation": "small strains", "values": {"bulk modulus": 137}, "minus_measured": {"bulk modulus": -4}}], "hybrid functionals": [{"method": "B3LYP", "program": "our DFT code", "structure_from": "B3LYP", "calculation": "small strains in a hybrid", "caution": "Some of these results are doubtful; see the notes after them.", "values": {"bulk modulus": 123}, "minus_measured": {"bulk modulus": -18}, "vCPU_hours": 2.1, "longest_run": "Our DFT code, B3LYP relaxation in a fixed cell for the elastic constants (6 atoms, 147 k-points, 5 steps): 2.6 min on 16 vCPUs (Intel Xeon)", "notes_on_the_results": {"notes": ["Our DFT code strained the relaxed crystal in B3LYP. Its stresses aren't corrected for its coarse k-mesh, since r²SCAN may not hold this insulator's state."]}}, {"method": "HSE06", "program": "our DFT code", "structure_from": "HSE06", "calculation": "small strains in HSE06", "notes": ["Our DFT code strained the relaxed crystal in HSE06. Its stresses are corrected for a coarse k-mesh by runs of r²SCAN."], "values": {"bulk modulus": 141}, "minus_measured": {"bulk modulus": 0}, "vCPU_hours": 2.5, "longest_run": "Our DFT code, HSE06 relaxation in a fixed cell for the elastic constants (6 atoms, 147 k-points, 3 steps): 84 s on 16 vCPUs (Intel Xeon)", "notes_on_the_results": {"notes": ["With 144 k-points on the coarse mesh in place of 147, the bulk and shear moduli are 141 and 102 GPa, and single strains' stiffnesses move by up to 2%."]}}, {"method": "HSE06+D3", "program": "our DFT code", "structure_from": "HSE06+D3", "calculation": "small strains in HSE06", "notes": ["Our DFT code strained the relaxed crystal in HSE06+D3. Its stresses are corrected for a coarse k-mesh by runs of r²SCAN+rVV10."], "values": {"bulk modulus": 155}, "minus_measured": {"bulk modulus": 14}, "vCPU_hours": 2.8, "longest_run": "Our DFT code, r²SCAN+rVV10 relaxation in a fixed cell for the elastic constants (6 atoms, 3,249 k-points, 5 steps): 97 s on 16 vCPUs (Intel Xeon)", "notes_on_the_results": {"notes": ["With 216 k-points on the coarse mesh in place of 128, the bulk and shear moduli are 155 and 114 GPa, and single strains' stiffnesses move by up to 2%."]}}, {"method": "HSEsol", "program": "our DFT code", "structure_from": "HSEsol", "calculation": "small strains in a hybrid", "notes": ["Our DFT code strained the relaxed crystal in HSEsol. Its stresses are corrected for a coarse k-mesh by runs of r²SCAN."], "values": {"bulk modulus": 150}, "minus_measured": {"bulk modulus": 9}, "vCPU_hours": 3.2, "longest_run": "Our DFT code, HSEsol relaxation in a fixed cell for the elastic constants (6 atoms, 128 k-points, 3 steps): 1.9 min on 16 vCPUs (AMD EPYC)", "notes_on_the_results": {"notes": ["With 216 k-points on the coarse mesh in place of 128, the bulk and shear moduli are 150 and 107 GPa, and single strains' stiffnesses move by up to 2%."]}}, {"method": "PBE0", "program": "our DFT code", "structure_from": "PBE0", "calculation": "small strains in a hybrid", "notes": ["Our DFT code strained the relaxed crystal in PBE0. Its stresses aren't corrected for its coarse k-mesh, since r²SCAN may not hold this insulator's state."], "values": {"bulk modulus": 142}, "minus_measured": {"bulk modulus": 1}, "vCPU_hours": 1.3, "longest_run": "Our DFT code, PBE0 relaxation in a fixed cell for the elastic constants (6 atoms, 147 k-points, 5 steps): 94 s on 16 vCPUs (AMD EPYC)"}, {"method": "r²SCAN0", "program": "our DFT code", "structure_from": "r²SCAN0", "calculation": "small strains in a hybrid", "caution": "Some of these results are doubtful; see the notes after them.", "values": {"bulk modulus": 143}, "minus_measured": {"bulk modulus": 2}, "vCPU_hours": 2.4, "longest_run": "Our DFT code, r²SCAN0 relaxation in a fixed cell for the elastic constants (6 atoms, 147 k-points, 4 steps): 2.7 min on 16 vCPUs (AMD EPYC)", "notes_on_the_results": {"notes": ["Our DFT code strained the relaxed crystal in r²SCAN0. Its stresses aren't corrected for its coarse k-mesh, since r²SCAN may not hold this insulator's state."]}}, {"method": "r²SCANh", "program": "our DFT code", "structure_from": "r²SCANh", "calculation": "small strains in a hybrid", "notes": ["Our DFT code strained the relaxed crystal in r²SCANh. Its stresses are corrected for a coarse k-mesh by runs of r²SCAN.", "With unscreened exchange a metal's shear constants may be further off."], "values": {"bulk modulus": 138}, "minus_measured": {"bulk modulus": -3}, "vCPU_hours": 4.1, "longest_run": "Our DFT code, r²SCAN relaxation in a fixed cell for the elastic constants (6 atoms, 3,249 k-points, 5 steps): 2.2 min on 16 vCPUs (Intel Xeon)", "notes_on_the_results": {"notes": ["With 144 k-points on the coarse mesh in place of 147, the bulk and shear moduli are 138 and 99.6 GPa, and single strains' stiffnesses move by up to 2%."]}}], "the RPA": [{"method": "RPA", "program": "VASP 6.6.1; our DFT code", "structure_from": "r²SCAN", "calculation": "the RPA on the bulk modulus", "uncertainty_of_the_calculation": {"bulk modulus": 13}, "values": {"bulk modulus": 141}, "minus_measured": {"bulk modulus": 0}}]}, "without_a_value": [{"methods": ["AFQMC on the volume, on r²SCAN in our DFT code"], "why": "Our set-up doesn't run it: As it's set up here, AFQMC walks closed shells at one k-point, so it takes only an insulator without moments, and this crystal isn't one."}, {"methods": ["small strains, on AM05 in VASP"], "why": "Our set-up doesn't run it: It has no ground state to start from. The electrons did not reach self-consistency."}]}